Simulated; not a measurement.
{"formula": "LiTi2O4", "space_group": "Fd-3m", "property": "cell", "units": {"volume": "Å³ per atom", "a": "Å"}, "notes": ["The measured volume is a single paper's, mostly at room temperature, and other papers' can differ from it by 1 or 2%.", "A calculated cell leaves out zero-point and thermal expansion, unless its method names them.", "The starting structure is a measured one from the Crystallography Open Database, with 14 atoms in the primitive cell.", "The ground states with a U are in r²SCAN+U (U = 1.4 eV on Ti).", "Each ground state has the lowest of a few collinear magnetic orders, which needn't be the real crystal's.", "A method without structure_from relaxed the crystal itself. Its time sums all of its runs on this crystal, with any search of magnetic orders. A method with structure_from starts from that ground state, whose runs its time leaves out, and so does one with relaxed_again_from, which then relaxes the crystal by its own method. Runs on elements and free atoms, which many crystals share, are mostly left out too. Machines differ, so like runs' times can differ severalfold. K-points are counted before symmetry."], "notes_on_several_methods": [{"methods": ["LAK", "MS2", "r²SCAN", "r²SCAN+D3", "r²SCAN+D4", "r²SCAN+rVV10", "SCAN"], "note": "The ground state's runs didn't search the filling of the open d or f shell, so a state of lower energy, perhaps with a gap, may have been missed."}], "measured": [{"quantity": "volume", "value": 10.55, "conditions": "at an unlisted temperature", "source": "Deschanvres et al., Materials Research Bulletin, 1971; COD 1001100"}, {"quantity": "a", "value": 8.391, "conditions": "at an unlisted temperature", "source": "Deschanvres et al., Materials Research Bulletin, 1971; COD 1001100"}], "calculated": {"the local density approximation": [{"method": "LDA", "program": "our DFT code", "values": {"volume": 10.07, "a": 8.261}, "minus_measured": {"volume": -0.48, "a": -0.13}, "volume_above_measured_percent": -4.6, "magnetic_order": "none", "vCPU_hours": 0.15, "longest_run": "Our DFT code, LDA relaxation (14 atoms, 7×7×7 k-mesh, spin-polarised, 5 steps): 13 s on 16 vCPUs (AMD EPYC)"}], "GGAs": [{"method": "AM05", "program": "VASP 6.6.1", "values": {"volume": 10.44, "a": 8.363}, "minus_measured": {"volume": -0.11, "a": -0.028}, "volume_above_measured_percent": -1.0, "magnetic_order": "none"}, {"method": "BLYP", "program": "our DFT code", "values": {"volume": 11.05, "a": 8.521}, "minus_measured": {"volume": 0.5, "a": 0.13}, "volume_above_measured_percent": 4.7, "magnetic_order": "none", "vCPU_hours": 0.12, "longest_run": "Our DFT code, BLYP single point (28 atoms, 64 k-points, spin-polarised, light settings): 11 s on 4 vCPUs (AMD EPYC)"}, {"method": "PBE", "program": "our DFT code", "values": {"volume": 10.75, "a": 8.443}, "minus_measured": {"volume": 0.2, "a": 0.052}, "volume_above_measured_percent": 1.9, "magnetic_order": "none", "vCPU_hours": 0.12, "longest_run": "Our DFT code, PBE single point (28 atoms, 64 k-points, spin-polarised, light settings): 10 s on 4 vCPUs (AMD EPYC)"}, {"method": "PBEsol", "program": "our DFT code", "values": {"volume": 10.4, "a": 8.35}, "minus_measured": {"volume": -0.15, "a": -0.041}, "volume_above_measured_percent": -1.4, "magnetic_order": "none", "vCPU_hours": 0.11, "longest_run": "Our DFT code, PBEsol single point (28 atoms, 64 k-points, spin-polarised, light settings): 10 s on 4 vCPUs (AMD EPYC)"}, {"method": "revPBE", "program": "our DFT code", "values": {"volume": 10.99, "a": 8.505}, "minus_measured": {"volume": 0.44, "a": 0.114}, "volume_above_measured_percent": 4.1, "magnetic_order": "none", "vCPU_hours": 0.12, "longest_run": "Our DFT code, revPBE single point (28 atoms, 64 k-points, spin-polarised, light settings): 12 s on 4 vCPUs (AMD EPYC)"}, {"method": "RPBE", "program": "our DFT code", "values": {"volume": 11.05, "a": 8.523}, "minus_measured": {"volume": 0.5, "a": 0.132}, "volume_above_measured_percent": 4.8, "magnetic_order": "none", "vCPU_hours": 0.13, "longest_run": "Our DFT code, RPBE single point (28 atoms, 64 k-points, spin-polarised, light settings): 12 s on 4 vCPUs (AMD EPYC)"}], "GGAs with dispersion forces": [{"method": "BEEF-vdW", "program": "VASP 6.6.1", "values": {"volume": 10.82, "a": 8.463}, "minus_measured": {"volume": 0.27, "a": 0.072}, "volume_above_measured_percent": 2.6, "magnetic_order": "none"}, {"method": "optB86b-vdW", "program": "VASP 6.6.1", "values": {"volume": 10.53, "a": 8.386}, "minus_measured": {"volume": -0.02, "a": -0.005}, "volume_above_measured_percent": -0.2, "magnetic_order": "none"}, {"method": "optB88-vdW", "program": "VASP 6.6.1", "values": {"volume": 10.61, "a": 8.408}, "minus_measured": {"volume": 0.06, "a": 0.017}, "volume_above_measured_percent": 0.6, "magnetic_order": "none"}, {"method": "PBE+D3", "program": "our DFT code", "values": {"volume": 10.44, "a": 8.361}, "minus_measured": {"volume": -0.11, "a": -0.03}, "volume_above_measured_percent": -1.1, "magnetic_order": "none", "vCPU_hours": 0.12, "longest_run": "Our DFT code, PBE+D3 single point (28 atoms, 64 k-points, spin-polarised, light settings): 10 s on 4 vCPUs (AMD EPYC)"}, {"method": "rev-vdW-DF2", "program": "VASP 6.6.1", "values": {"volume": 10.55, "a": 8.392}, "minus_measured": {"volume": 0.0, "a": 0.001}, "volume_above_measured_percent": 0.0, "magnetic_order": "none"}, {"method": "revPBE+D3", "program": "our DFT code", "values": {"volume": 10.37, "a": 8.342}, "minus_measured": {"volume": -0.18, "a": -0.049}, "volume_above_measured_percent": -1.7, "magnetic_order": "none", "vCPU_hours": 0.13, "longest_run": "Our DFT code, revPBE+D3 single point (28 atoms, 64 k-points, spin-polarised, light settings): 11 s on 4 vCPUs (AMD EPYC)"}, {"method": "rVV10", "program": "VASP 6.6.1", "values": {"volume": 10.8, "a": 8.457}, "minus_measured": {"volume": 0.25, "a": 0.066}, "volume_above_measured_percent": 2.4, "magnetic_order": "none"}, {"method": "vdW-DF-cx", "program": "VASP 6.6.1", "values": {"volume": 10.49, "a": 8.375}, "minus_measured": {"volume": -0.06, "a": -0.016}, "volume_above_measured_percent": -0.6, "magnetic_order": "none"}, {"method": "vdW-DF2", "program": "VASP 6.6.1", "values": {"volume": 11.19, "a": 8.556}, "minus_measured": {"volume": 0.64, "a": 0.165}, "volume_above_measured_percent": 6.0, "magnetic_order": "none"}, {"method": "vdW-DF3-opt2", "program": "VASP 6.6.1", "values": {"volume": 10.5, "a": 8.378}, "minus_measured": {"volume": -0.05, "a": -0.013}, "volume_above_measured_percent": -0.5, "magnetic_order": "none"}], "meta-GGAs": [{"method": "LAK", "program": "VASP 6.6.1", "values": {"volume": 10.74, "a": 8.442}, "minus_measured": {"volume": 0.19, "a": 0.051}, "volume_above_measured_percent": 1.8, "magnetic_order": "ferromagnetic, undecided"}, {"method": "MS2", "program": "VASP 6.6.1", "notes": ["In our tests on magnetic metals, MS2's runs in VASP on one structure settled in states up to 0.17 eV per atom apart."], "values": {"volume": 10.47, "a": 8.37}, "minus_measured": {"volume": -0.08, "a": -0.021}, "volume_above_measured_percent": -0.7, "magnetic_order": "ferromagnetic, undecided"}, {"method": "r²SCAN", "program": "our DFT code", "values": {"volume": 10.54, "a": 8.388}, "minus_measured": {"volume": -0.01, "a": -0.003}, "volume_above_measured_percent": -0.1, "magnetic_order": "ferromagnetic, undecided", "vCPU_hours": 0.19, "longest_run": "Our DFT code, r²SCAN single point with band energies (14 atoms, 9×9×9 k-mesh, bands at 68 k-points, spin-polarised): 16 s on 16 vCPUs (Intel Xeon)"}, {"method": "r²SCAN", "program": "VASP 6.6.1", "values": {"volume": 10.51, "a": 8.381}, "minus_measured": {"volume": -0.04, "a": -0.01}, "volume_above_measured_percent": -0.4, "magnetic_order": "ferromagnetic, undecided"}, {"method": "r²SCAN+D3", "program": "our DFT code", "values": {"volume": 10.4, "a": 8.351}, "minus_measured": {"volume": -0.15, "a": -0.04}, "volume_above_measured_percent": -1.4, "magnetic_order": "ferromagnetic, undecided", "vCPU_hours": 0.16, "longest_run": "Our DFT code, r²SCAN+D3 single point (28 atoms, 64 k-points, spin-polarised, light settings): 12 s on 4 vCPUs (AMD EPYC)"}, {"method": "r²SCAN+D4", "program": "our DFT code", "values": {"volume": 10.46, "a": 8.366}, "minus_measured": {"volume": -0.09, "a": -0.025}, "volume_above_measured_percent": -0.9, "magnetic_order": "ferromagnetic, undecided", "vCPU_hours": 0.13, "longest_run": "Our DFT code, r²SCAN+D4 single point (28 atoms, 64 k-points, spin-polarised, light settings): 12 s on 4 vCPUs (AMD EPYC)"}, {"method": "r²SCAN+rVV10", "program": "our DFT code", "values": {"volume": 10.45, "a": 8.365}, "minus_measured": {"volume": -0.1, "a": -0.026}, "volume_above_measured_percent": -0.9, "magnetic_order": "ferromagnetic, undecided", "vCPU_hours": 0.21, "longest_run": "Our DFT code, r²SCAN+rVV10 relaxation (14 atoms, 7×7×7 k-mesh, spin-polarised, 4 steps): 10 s on 16 vCPUs (AMD EPYC)"}, {"method": "SCAN", "program": "VASP 6.6.1", "values": {"volume": 10.46, "a": 8.368}, "minus_measured": {"volume": -0.09, "a": -0.023}, "volume_above_measured_percent": -0.8, "magnetic_order": "ferromagnetic, undecided"}], "functionals with a Hubbard U": [{"method": "r²SCAN+U", "program": "our DFT code", "values": {"volume": 10.73}, "minus_measured": {"volume": 0.18}, "volume_above_measured_percent": 1.7, "magnetic_order": "ferrimagnetic", "vCPU_hours": 6.8, "longest_run": "Our DFT code, r²SCAN+U relaxation (28 atoms, 392 k-points, spin-polarised, 11 steps): 4.0 min on 16 vCPUs (AMD EPYC)", "notes_on_the_results": {"notes": ["Its relaxed structure has space group Imma, to within 0.1 Å.", "Its ground state is ferrimagnetic by opposed spins, unequal in size or number, on sites that are all alike in the starting structure."]}}], "hybrid functionals": [{"method": "B3LYP", "program": "our DFT code", "values": {"volume": 10.91, "a": 8.485}, "minus_measured": {"volume": 0.36, "a": 0.094}, "volume_above_measured_percent": 3.4, "magnetic_order": "ferromagnetic", "vCPU_hours": 98, "longest_run": "Our DFT code, B3LYP relaxation (28 atoms, 54 k-points, spin-polarised, 7 steps): 2.0 h on 16 vCPUs (AMD EPYC)"}, {"method": "HSE06+D3", "program": "our DFT code", "values": {"volume": 10.29, "a": 8.321}, "minus_measured": {"volume": -0.26, "a": -0.07}, "volume_above_measured_percent": -2.5, "magnetic_order": "ferrimagnetic, undecided", "vCPU_hours": 179, "longest_run": "Our DFT code, HSE06+D3 relaxation (28 atoms, 54 k-points, spin-polarised, 18 steps): 4.1 h on 16 vCPUs (AMD EPYC)", "notes_on_the_results": {"notes": ["Its ground state is ferrimagnetic by opposed spins, unequal in size or number, on sites that are all alike in the starting structure."]}}, {"method": "HSEsol", "program": "our DFT code", "values": {"volume": 10.4, "a": 8.351}, "minus_measured": {"volume": -0.15, "a": -0.04}, "volume_above_measured_percent": -1.4, "magnetic_order": "ferromagnetic", "vCPU_hours": 97, "longest_run": "Our DFT code, HSEsol relaxation (28 atoms, 54 k-points, spin-polarised, 8 steps): 65 min on 16 vCPUs (AMD EPYC)"}, {"method": "r²SCAN0", "program": "our DFT code", "values": {"volume": 10.61, "a": 8.407}, "minus_measured": {"volume": 0.06, "a": 0.016}, "volume_above_measured_percent": 0.6, "magnetic_order": "ferrimagnetic", "vCPU_hours": 84, "longest_run": "Our DFT code, r²SCAN0 relaxation (28 atoms, 54 k-points, spin-polarised, 9 steps): 1.7 h on 16 vCPUs (AMD EPYC)", "notes_on_the_results": {"notes": ["Its ground state is ferrimagnetic by opposed spins, unequal in size or number, on sites that are all alike in the starting structure."]}}, {"method": "r²SCANh", "program": "our DFT code", "values": {"volume": 10.49, "a": 8.376}, "minus_measured": {"volume": -0.06, "a": -0.015}, "volume_above_measured_percent": -0.5, "magnetic_order": "ferromagnetic, undecided", "vCPU_hours": 43, "longest_run": "Our DFT code, r²SCANh relaxation (28 atoms, 54 k-points, spin-polarised, 7 steps): 62 min on 16 vCPUs (Intel Xeon)"}]}, "without_a_value": [{"methods": ["revTPSS in VASP"], "why": "Our set-up doesn't run it."}, {"methods": ["OFR2 in VASP"], "why": "Our set-up doesn't run it."}, {"methods": ["r²SCAN-L in VASP"], "why": "Our set-up doesn't run it."}]}